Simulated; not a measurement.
{"formula": "PtSb2", "space_group": "Pa-3", "property": "cell", "units": {"volume": "Å³ per atom", "a": "Å"}, "notes": ["The measured volume is a single paper's, mostly at room temperature, and other papers' can differ from it by 1 or 2%.", "A calculated cell leaves out zero-point and thermal expansion, unless its method names them.", "The starting structure is a measured one from the Crystallography Open Database, with 12 atoms in the primitive cell.", "A method without structure_from relaxed the crystal itself. Its time sums all of its runs on this crystal, with any search of magnetic orders. A method with structure_from starts from that ground state, whose runs its time leaves out, and so does one with relaxed_again_from, which then relaxes the crystal by its own method. Runs on elements and free atoms, which many crystals share, are mostly left out too. Machines differ, so like runs' times can differ severalfold. K-points are counted before symmetry."], "measured": [{"quantity": "volume", "value": 22.28, "conditions": "at an unlisted temperature", "source": "Zeitschrift für anorganische und allgemeine Chemie, 1994; COD 9012348"}, {"quantity": "a", "value": 6.442, "conditions": "at an unlisted temperature", "source": "Zeitschrift für anorganische und allgemeine Chemie, 1994; COD 9012348"}], "calculated": {"the local density approximation": [{"method": "LDA", "program": "our DFT code", "values": {"volume": 22.07, "a": 6.421}, "minus_measured": {"volume": -0.21, "a": -0.021}, "volume_above_measured_percent": -1.0, "vCPU_hours": 0.26, "longest_run": "Our DFT code, LDA relaxation (12 atoms, 128 k-points, 5 steps): 72 s on 4 vCPUs (Intel Xeon)"}], "GGAs": [{"method": "AM05", "program": "VASP 6.6.1", "values": {"volume": 22.39, "a": 6.453}, "minus_measured": {"volume": 0.11, "a": 0.011}, "volume_above_measured_percent": 0.5}, {"method": "BLYP", "program": "our DFT code", "values": {"volume": 25.15, "a": 6.708}, "minus_measured": {"volume": 2.87, "a": 0.266}, "volume_above_measured_percent": 12.9, "vCPU_hours": 0.42, "longest_run": "Our DFT code, BLYP relaxation (12 atoms, 128 k-points, 6 steps): 91 s on 4 vCPUs (Intel Xeon)"}, {"method": "PBE", "program": "VASP 6.6.1", "values": {"volume": 23.47, "a": 6.555}, "minus_measured": {"volume": 1.19, "a": 0.113}, "volume_above_measured_percent": 5.3}, {"method": "PBE", "program": "our DFT code", "values": {"volume": 23.45, "a": 6.553}, "minus_measured": {"volume": 1.17, "a": 0.111}, "volume_above_measured_percent": 5.3, "vCPU_hours": 0.44, "longest_run": "Our DFT code, PBE relaxation (12 atoms, 128 k-points, 5 steps): 72 s on 4 vCPUs (Intel Xeon)"}, {"method": "PBEsol", "program": "our DFT code", "values": {"volume": 22.5, "a": 6.463}, "minus_measured": {"volume": 0.22, "a": 0.021}, "volume_above_measured_percent": 1.0, "vCPU_hours": 0.36, "longest_run": "Our DFT code, PBEsol relaxation (12 atoms, 128 k-points, 6 steps): 49 s on 4 vCPUs (Intel Xeon)"}, {"method": "PBEsol", "program": "VASP 6.6.1", "values": {"volume": 22.48, "a": 6.462}, "minus_measured": {"volume": 0.2, "a": 0.02}, "volume_above_measured_percent": 0.9}, {"method": "revPBE", "program": "our DFT code", "values": {"volume": 23.79, "a": 6.584}, "minus_measured": {"volume": 1.51, "a": 0.142}, "volume_above_measured_percent": 6.8, "vCPU_hours": 0.29, "longest_run": "Our DFT code, revPBE relaxation (12 atoms, 128 k-points, 5 steps): 55 s on 4 vCPUs (Intel Xeon)"}, {"method": "RPBE", "program": "our DFT code", "values": {"volume": 23.93, "a": 6.597}, "minus_measured": {"volume": 1.65, "a": 0.155}, "volume_above_measured_percent": 7.4, "vCPU_hours": 0.4, "longest_run": "Our DFT code, RPBE relaxation (12 atoms, 128 k-points, 5 steps): 66 s on 4 vCPUs (Intel Xeon)"}], "GGAs with dispersion forces": [{"method": "BEEF-vdW", "program": "VASP 6.6.1", "values": {"volume": 24.1, "a": 6.613}, "minus_measured": {"volume": 1.82, "a": 0.171}, "volume_above_measured_percent": 8.2}, {"method": "optB86b-vdW", "program": "VASP 6.6.1", "values": {"volume": 23.07, "a": 6.517}, "minus_measured": {"volume": 0.79, "a": 0.075}, "volume_above_measured_percent": 3.5}, {"method": "optB88-vdW", "program": "VASP 6.6.1", "values": {"volume": 23.63, "a": 6.57}, "minus_measured": {"volume": 1.35, "a": 0.128}, "volume_above_measured_percent": 6.1}, {"method": "PBE+D3", "program": "our DFT code", "values": {"volume": 22.61, "a": 6.473}, "minus_measured": {"volume": 0.33, "a": 0.031}, "volume_above_measured_percent": 1.5, "vCPU_hours": 0.45, "longest_run": "Our DFT code, PBE+D3 relaxation (12 atoms, 128 k-points, 6 steps): 96 s on 4 vCPUs (Intel Xeon)"}, {"method": "rev-vdW-DF2", "program": "VASP 6.6.1", "values": {"volume": 23.17, "a": 6.527}, "minus_measured": {"volume": 0.89, "a": 0.085}, "volume_above_measured_percent": 4.0}, {"method": "revPBE+D3", "program": "our DFT code", "values": {"volume": 22.2, "a": 6.434}, "minus_measured": {"volume": -0.08, "a": -0.008}, "volume_above_measured_percent": -0.4, "vCPU_hours": 0.35, "longest_run": "Our DFT code, revPBE+D3 relaxation (12 atoms, 128 k-points, 7 steps): 1.7 min on 4 vCPUs (Intel Xeon)"}, {"method": "rVV10", "program": "VASP 6.6.1", "values": {"volume": 24.38, "a": 6.639}, "minus_measured": {"volume": 2.1, "a": 0.197}, "volume_above_measured_percent": 9.5}, {"method": "vdW-DF-cx", "program": "VASP 6.6.1", "values": {"volume": 22.7, "a": 6.482}, "minus_measured": {"volume": 0.42, "a": 0.04}, "volume_above_measured_percent": 1.9}, {"method": "vdW-DF2", "program": "VASP 6.6.1", "values": {"volume": 26.38, "a": 6.815}, "minus_measured": {"volume": 4.1, "a": 0.373}, "volume_above_measured_percent": 18.4}, {"method": "vdW-DF3-opt2", "program": "VASP 6.6.1", "values": {"volume": 23.1, "a": 6.52}, "minus_measured": {"volume": 0.82, "a": 0.078}, "volume_above_measured_percent": 3.7}], "meta-GGAs": [{"method": "LAK", "program": "VASP 6.6.1", "values": {"volume": 24.26, "a": 6.628}, "minus_measured": {"volume": 1.98, "a": 0.186}, "volume_above_measured_percent": 8.9}, {"method": "MS2", "program": "VASP 6.6.1", "values": {"volume": 22.51, "a": 6.464}, "minus_measured": {"volume": 0.23, "a": 0.022}, "volume_above_measured_percent": 1.0}, {"method": "OFR2", "program": "VASP 6.6.1", "values": {"volume": 22.52, "a": 6.465}, "minus_measured": {"volume": 0.24, "a": 0.023}, "volume_above_measured_percent": 1.1}, {"method": "revTPSS", "program": "VASP 6.6.1", "values": {"volume": 22.47, "a": 6.461}, "minus_measured": {"volume": 0.19, "a": 0.019}, "volume_above_measured_percent": 0.9}, {"method": "r²SCAN", "program": "our DFT code", "values": {"volume": 22.93, "a": 6.504}, "minus_measured": {"volume": 0.65, "a": 0.062}, "volume_above_measured_percent": 2.9, "vCPU_hours": 0.47, "longest_run": "Our DFT code, r²SCAN single point (12 atoms, 128 k-points, spin-polarised, light settings): 55 s on 4 vCPUs (Intel Xeon)"}, {"method": "r²SCAN", "program": "VASP 6.6.1", "values": {"volume": 22.95, "a": 6.506}, "minus_measured": {"volume": 0.67, "a": 0.064}, "volume_above_measured_percent": 3.0}, {"method": "r²SCAN", "program": "ABINIT 10.8.3", "values": {"volume": 22.93, "a": 6.504}, "minus_measured": {"volume": 0.65, "a": 0.062}, "volume_above_measured_percent": 2.9}, {"method": "r²SCAN+D3", "program": "our DFT code", "values": {"volume": 22.55, "a": 6.468}, "minus_measured": {"volume": 0.27, "a": 0.026}, "volume_above_measured_percent": 1.2, "vCPU_hours": 0.42, "longest_run": "Our DFT code, r²SCAN+D3 relaxation (12 atoms, 5×5×5 k-mesh, 5 steps): 56 s on 4 vCPUs (Intel Xeon)"}, {"method": "r²SCAN+D4", "program": "our DFT code", "values": {"volume": 22.69, "a": 6.481}, "minus_measured": {"volume": 0.41, "a": 0.039}, "volume_above_measured_percent": 1.8, "vCPU_hours": 0.5, "longest_run": "Our DFT code, r²SCAN+D4 single point (12 atoms, 128 k-points, spin-polarised, light settings): 81 s on 4 vCPUs (Intel Xeon)"}, {"method": "r²SCAN+rVV10", "program": "our DFT code", "values": {"volume": 22.66, "a": 6.478}, "minus_measured": {"volume": 0.38, "a": 0.036}, "volume_above_measured_percent": 1.7, "vCPU_hours": 0.8, "longest_run": "Our DFT code, r²SCAN+rVV10 single point (12 atoms, 128 k-points, spin-polarised, light settings): 49 s on 4 vCPUs (Intel Xeon)"}, {"method": "r²SCAN-L", "program": "VASP 6.6.1", "values": {"volume": 23.4, "a": 6.548}, "minus_measured": {"volume": 1.12, "a": 0.106}, "volume_above_measured_percent": 5.0}, {"method": "SCAN", "program": "VASP 6.6.1", "values": {"volume": 22.46, "a": 6.46}, "minus_measured": {"volume": 0.18, "a": 0.018}, "volume_above_measured_percent": 0.8}], "hybrid functionals": [{"method": "B3LYP", "program": "our DFT code", "values": {"volume": 23.94, "a": 6.599}, "minus_measured": {"volume": 1.66, "a": 0.157}, "volume_above_measured_percent": 7.5, "vCPU_hours": 4.8, "longest_run": "Our DFT code, B3LYP relaxation (12 atoms, 54 k-points, 6 steps): 9.3 min on 16 vCPUs (Intel Xeon)"}, {"method": "HSE06", "program": "our DFT code", "values": {"volume": 22.51, "a": 6.464}, "minus_measured": {"volume": 0.23, "a": 0.022}, "volume_above_measured_percent": 1.0, "vCPU_hours": 5.2, "longest_run": "Our DFT code, HSE06 single point with band energies (12 atoms, 54 k-points, bands at 7 k-points): 7.3 min on 16 vCPUs (Intel Xeon)"}, {"method": "HSE06", "program": "VASP 6.6.1", "values": {"volume": 22.42, "a": 6.456}, "minus_measured": {"volume": 0.14, "a": 0.014}, "volume_above_measured_percent": 0.6}, {"method": "HSE06+D3", "program": "our DFT code", "values": {"volume": 21.54, "a": 6.37}, "minus_measured": {"volume": -0.74, "a": -0.072}, "volume_above_measured_percent": -3.3, "vCPU_hours": 5.1, "longest_run": "Our DFT code, HSE06 single point with band energies (12 atoms, 54 k-points, bands at 7 k-points): 4.4 min on 16 vCPUs (Intel Xeon)"}, {"method": "HSEsol", "program": "our DFT code", "values": {"volume": 21.99, "a": 6.414}, "minus_measured": {"volume": -0.29, "a": -0.028}, "volume_above_measured_percent": -1.3, "vCPU_hours": 4.6, "longest_run": "Our DFT code, HSEsol single point with band energies (12 atoms, 54 k-points, bands at 7 k-points): 5.7 min on 16 vCPUs (Intel Xeon)"}, {"method": "PBE0", "program": "our DFT code", "values": {"volume": 22.48, "a": 6.461}, "minus_measured": {"volume": 0.2, "a": 0.019}, "volume_above_measured_percent": 0.9, "vCPU_hours": 6.1, "longest_run": "Our DFT code, PBE0 single point (12 atoms, 54 k-points, spin-polarised): 8.0 min on 16 vCPUs (Intel Xeon)"}, {"method": "r²SCAN0", "program": "our DFT code", "values": {"volume": 22.26, "a": 6.44}, "minus_measured": {"volume": -0.02, "a": -0.002}, "volume_above_measured_percent": -0.1, "vCPU_hours": 4.6, "longest_run": "Our DFT code, r²SCAN0 single point (12 atoms, 54 k-points, spin-polarised): 4.5 min on 16 vCPUs (Intel Xeon)"}, {"method": "r²SCANh", "program": "our DFT code", "values": {"volume": 22.64, "a": 6.476}, "minus_measured": {"volume": 0.36, "a": 0.034}, "volume_above_measured_percent": 1.6, "vCPU_hours": 5.5, "longest_run": "Our DFT code, r²SCANh relaxation (12 atoms, 54 k-points, 5 steps): 5.1 min on 16 vCPUs (Intel Xeon)"}]}}